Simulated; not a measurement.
{"formula": "La4FeSb2Se10", "space_group": "Pbcm", "property": "cell", "units": {"volume": "Å³ per atom", "a": "Å", "b": "Å", "c": "Å"}, "notes": ["The measured volume is a single paper's, mostly at room temperature, and other papers' can differ from it by 1 or 2%.", "A calculated cell leaves out zero-point and thermal expansion, unless its method names them.", "The starting structure is a measured one from the Crystallography Open Database, with 68 atoms in the primitive cell.", "The ground states with a U are in PBE+U (U = 3.5 eV on Fe).", "Each ground state has the lowest of a few collinear magnetic orders, which needn't be the real crystal's.", "A method without structure_from relaxed the crystal itself. Its time sums all of its runs on this crystal, with any search of magnetic orders. A method with structure_from starts from that ground state, whose runs its time leaves out, and so does one with relaxed_again_from, which then relaxes the crystal by its own method. Runs on elements and free atoms, which many crystals share, are mostly left out too. Machines differ, so like runs' times can differ severalfold. K-points are counted before symmetry."], "caution": "Some of these results are doubtful; see the notes after them.", "measured": [{"quantity": "volume", "value": 25.2, "conditions": "at an unlisted temperature", "source": "Zhao et al., Inorganic Chemistry, 2009; COD 4303799"}, {"quantity": "a", "value": 15.596, "conditions": "at an unlisted temperature", "source": "Zhao et al., Inorganic Chemistry, 2009; COD 4303799"}, {"quantity": "b", "value": 7.869, "conditions": "at an unlisted temperature", "source": "Zhao et al., Inorganic Chemistry, 2009; COD 4303799"}, {"quantity": "c", "value": 13.96, "conditions": "at an unlisted temperature", "source": "Zhao et al., Inorganic Chemistry, 2009; COD 4303799"}], "calculated": {"the local density approximation": [{"method": "LDA", "program": "our DFT code", "notes": ["The ground state's runs didn't search the filling of the open d or f shell, so a state of lower energy, perhaps with a gap, may have been missed."], "values": {"volume": 23.51, "a": 15.367, "b": 7.738, "c": 13.445}, "minus_measured": {"volume": -1.69, "a": -0.229, "b": -0.131, "c": -0.515}, "volume_above_measured_percent": -6.7, "magnetic_order": "antiferromagnetic", "vCPU_hours": 26, "longest_run": "Our DFT code, LDA single point with band energies (136 atoms, 30 k-points, bands at 27 k-points, spin-polarised): 16 min on 16 vCPUs (AMD EPYC)"}], "GGAs": [{"method": "BLYP", "program": "our DFT code", "values": {"volume": 27.86, "a": 16.21, "b": 8.28, "c": 14.117}, "minus_measured": {"volume": 2.66, "a": 0.614, "b": 0.411, "c": 0.157}, "volume_above_measured_percent": 10.6, "magnetic_order": "antiferromagnetic", "vCPU_hours": 30, "longest_run": "Our DFT code, BLYP single point with band energies (68 atoms, 24 k-points, bands at 40 k-points, spin-polarised): 10 min on 16 vCPUs (AMD EPYC)"}, {"method": "PBE", "program": "our DFT code", "values": {"volume": 25.61, "a": 15.768, "b": 7.983, "c": 13.834}, "minus_measured": {"volume": 0.41, "a": 0.172, "b": 0.114, "c": -0.126}, "volume_above_measured_percent": 1.6, "magnetic_order": "antiferromagnetic", "vCPU_hours": 20, "longest_run": "Our DFT code, PBE single point with band energies (136 atoms, 12 k-points, bands at 39 k-points, spin-polarised): 17 min on 16 vCPUs (AMD EPYC)"}, {"method": "PBEsol", "program": "our DFT code", "values": {"volume": 24.17, "a": 15.495, "b": 7.815, "c": 13.575}, "minus_measured": {"volume": -1.03, "a": -0.101, "b": -0.054, "c": -0.385}, "volume_above_measured_percent": -4.1, "magnetic_order": "antiferromagnetic", "vCPU_hours": 25, "longest_run": "Our DFT code, PBEsol single point with band energies (136 atoms, 18 k-points, bands at 17 k-points, spin-polarised): 21 min on 16 vCPUs (Intel Xeon)"}, {"method": "revPBE", "program": "our DFT code", "values": {"volume": 26.32, "a": 15.898, "b": 8.069, "c": 13.954}, "minus_measured": {"volume": 1.12, "a": 0.302, "b": 0.2, "c": -0.006}, "volume_above_measured_percent": 4.5, "magnetic_order": "antiferromagnetic", "vCPU_hours": 21, "longest_run": "Our DFT code, revPBE single point (136 atoms, 6 k-points, spin-polarised, light settings): 14 min on 16 vCPUs (Intel Xeon)"}, {"method": "RPBE", "program": "our DFT code", "values": {"volume": 26.62, "a": 15.949, "b": 8.107, "c": 14.001}, "minus_measured": {"volume": 1.42, "a": 0.353, "b": 0.238, "c": 0.041}, "volume_above_measured_percent": 5.7, "magnetic_order": "antiferromagnetic", "vCPU_hours": 29, "longest_run": "Our DFT code, RPBE single point with band energies (68 atoms, 24 k-points, bands at 48 k-points, spin-polarised): 10 min on 16 vCPUs (Intel Xeon)"}], "GGAs with dispersion forces": [{"method": "PBE+D3", "program": "our DFT code", "caution": "Some of these results are doubtful; see the notes after them.", "values": {"volume": 24.67, "a": 15.573, "b": 7.868, "c": 13.693}, "minus_measured": {"volume": -0.53, "a": -0.023, "b": -0.001, "c": -0.267}, "volume_above_measured_percent": -2.1, "magnetic_order": "antiferromagnetic", "vCPU_hours": 21, "longest_run": "Our DFT code, PBE+D3 single point with band energies (136 atoms, 12 k-points, bands at 30 k-points, spin-polarised): 18 min on 16 vCPUs (AMD EPYC)"}, {"method": "revPBE+D3", "program": "our DFT code", "caution": "Some of these results are doubtful; see the notes after them.", "values": {"volume": 24.43, "a": 15.509, "b": 7.836, "c": 13.67}, "minus_measured": {"volume": -0.77, "a": -0.087, "b": -0.033, "c": -0.29}, "volume_above_measured_percent": -3.0, "magnetic_order": "antiferromagnetic", "vCPU_hours": 22, "longest_run": "Our DFT code, revPBE+D3 single point with band energies (136 atoms, 12 k-points, bands at 35 k-points, spin-polarised): 22 min on 16 vCPUs (AMD EPYC)"}], "meta-GGAs": [{"method": "r²SCAN", "program": "our DFT code", "values": {"volume": 25.73, "a": 15.702, "b": 7.995, "c": 13.938}, "minus_measured": {"volume": 0.53, "a": 0.106, "b": 0.126, "c": -0.022}, "volume_above_measured_percent": 2.1, "magnetic_order": "antiferromagnetic", "vCPU_hours": 40, "longest_run": "Our DFT code, r²SCAN single point with band energies (136 atoms, 12 k-points, bands at 44 k-points, spin-polarised): 40 min on 16 vCPUs (Intel Xeon)"}, {"method": "r²SCAN+D3", "program": "our DFT code", "caution": "Some of these results are doubtful; see the notes after them.", "values": {"volume": 25.17, "a": 15.605, "b": 7.924, "c": 13.844}, "minus_measured": {"volume": -0.03, "a": 0.009, "b": 0.055, "c": -0.116}, "volume_above_measured_percent": -0.1, "magnetic_order": "antiferromagnetic", "vCPU_hours": 31, "longest_run": "Our DFT code, r²SCAN+D3 single point with band energies (136 atoms, 12 k-points, bands at 29 k-points, spin-polarised): 22 min on 16 vCPUs (Intel Xeon)"}, {"method": "r²SCAN+D4", "program": "our DFT code", "values": {"volume": 25.35, "a": 15.633, "b": 7.949, "c": 13.874}, "minus_measured": {"volume": 0.15, "a": 0.037, "b": 0.08, "c": -0.086}, "volume_above_measured_percent": 0.6, "magnetic_order": "antiferromagnetic", "vCPU_hours": 33, "longest_run": "Our DFT code, r²SCAN+D4 single point with band energies (136 atoms, 12 k-points, bands at 44 k-points, spin-polarised): 31 min on 16 vCPUs (AMD EPYC)"}, {"method": "r²SCAN+rVV10", "program": "our DFT code", "values": {"volume": 25.24, "a": 15.621, "b": 7.931, "c": 13.853}, "minus_measured": {"volume": 0.04, "a": 0.025, "b": 0.062, "c": -0.107}, "volume_above_measured_percent": 0.2, "magnetic_order": "antiferromagnetic", "vCPU_hours": 35, "longest_run": "Our DFT code, r²SCAN+rVV10 single point with band energies (136 atoms, 12 k-points, bands at 29 k-points, spin-polarised): 19 min on 16 vCPUs (Intel Xeon)"}], "functionals with a Hubbard U": [{"method": "PBE+U", "program": "our DFT code", "values": {"volume": 25.91, "a": 15.72, "b": 8.01, "c": 13.992}, "minus_measured": {"volume": 0.71, "a": 0.124, "b": 0.141, "c": 0.032}, "volume_above_measured_percent": 2.8, "magnetic_order": "antiferromagnetic", "vCPU_hours": 22, "longest_run": "Our DFT code, PBE+U search for the lowest filling of the orbitals (68 atoms, 2 k-points, spin-polarised, light settings): 13 min on 16 vCPUs (AMD EPYC)"}], "hybrid functionals": [{"method": "B3LYP", "program": "our DFT code", "values": {"volume": 27.36, "a": 16.009, "b": 8.204, "c": 14.165}, "minus_measured": {"volume": 2.16, "a": 0.413, "b": 0.335, "c": 0.205}, "volume_above_measured_percent": 8.6, "magnetic_order": "antiferromagnetic", "vCPU_hours": 172, "longest_run": "Our DFT code, B3LYP single point (68 atoms, 2 k-points, spin-polarised): 1.8 h on 32 vCPUs (Intel Xeon)"}, {"method": "HSE06", "program": "our DFT code", "values": {"volume": 25.52, "a": 15.636, "b": 7.951, "c": 13.962}, "minus_measured": {"volume": 0.32, "a": 0.04, "b": 0.082, "c": 0.002}, "volume_above_measured_percent": 1.3, "magnetic_order": "antiferromagnetic", "vCPU_hours": 219, "longest_run": "Our DFT code, HSE06 single point (68 atoms, 2 k-points, spin-polarised): 3.0 h on 32 vCPUs (Intel Xeon)"}, {"method": "HSE06+D3", "program": "our DFT code", "caution": "Some of these results are doubtful; see the notes after them.", "values": {"volume": 24.35, "a": 15.391, "b": 7.803, "c": 13.785}, "minus_measured": {"volume": -0.85, "a": -0.205, "b": -0.066, "c": -0.175}, "volume_above_measured_percent": -3.4, "magnetic_order": "antiferromagnetic", "vCPU_hours": 161, "longest_run": "Our DFT code, HSE06+D3 single point (68 atoms, 2 k-points, spin-polarised): 1.7 h on 32 vCPUs (AMD EPYC)"}, {"method": "HSEsol", "program": "our DFT code", "values": {"volume": 24.62, "a": 15.466, "b": 7.838, "c": 13.811}, "minus_measured": {"volume": -0.58, "a": -0.13, "b": -0.031, "c": -0.149}, "volume_above_measured_percent": -2.3, "magnetic_order": "antiferromagnetic", "vCPU_hours": 680, "longest_run": "Our DFT code, HSEsol relaxation (68 atoms, 2 k-points, spin-polarised, 8 steps): 6.2 h on 32 vCPUs (AMD EPYC)"}, {"method": "PBE0", "program": "our DFT code", "values": {"volume": 25.55, "a": 15.642, "b": 7.954, "c": 13.963}, "minus_measured": {"volume": 0.35, "a": 0.046, "b": 0.085, "c": 0.003}, "volume_above_measured_percent": 1.4, "magnetic_order": "antiferromagnetic", "vCPU_hours": 164, "longest_run": "Our DFT code, PBE0 single point (68 atoms, 2 k-points, spin-polarised): 1.9 h on 32 vCPUs (Intel Xeon)"}, {"method": "r²SCAN0", "program": "our DFT code", "values": {"volume": 25.72, "a": 15.666, "b": 7.975, "c": 13.997}, "minus_measured": {"volume": 0.52, "a": 0.07, "b": 0.106, "c": 0.037}, "volume_above_measured_percent": 2.1, "magnetic_order": "antiferromagnetic", "vCPU_hours": 132, "longest_run": "Our DFT code, r²SCAN0 single point (68 atoms, 2 k-points, spin-polarised): 79 min on 32 vCPUs (AMD EPYC)"}, {"method": "r²SCANh", "program": "our DFT code", "values": {"volume": 25.74, "a": 15.681, "b": 7.983, "c": 13.983}, "minus_measured": {"volume": 0.54, "a": 0.085, "b": 0.114, "c": 0.023}, "volume_above_measured_percent": 2.2, "magnetic_order": "antiferromagnetic", "vCPU_hours": 146, "longest_run": "Our DFT code, r²SCANh single point (68 atoms, 2 k-points, spin-polarised): 1.7 h on 32 vCPUs (AMD EPYC)"}]}, "without_a_value": [{"methods": ["AM05 in VASP", "BEEF-vdW in VASP", "vdW-DF2 in VASP", "rev-vdW-DF2 in VASP", "optB86b-vdW in VASP", "optB88-vdW in VASP", "vdW-DF-cx in VASP", "vdW-DF3-opt2 in VASP", "rVV10 in VASP", "LAK in VASP", "PBEsol in VASP", "r²SCAN in VASP", "r²SCAN in ABINIT", "PBE in VASP", "revTPSS in VASP"], "why": "It gave no result. It was stopped before it finished."}, {"methods": ["SCAN in VASP"], "why": "Our set-up doesn't run it."}, {"methods": ["MS2 in VASP"], "why": "It gave no result. VASP ran short of memory."}, {"methods": ["r²SCAN-L in VASP"], "why": "Our set-up doesn't run it."}, {"methods": ["OFR2 in VASP"], "why": "Our set-up doesn't run it."}], "notes_on_the_results": {"notes_on_several_methods": [{"methods": ["PBE+D3", "revPBE+D3", "r²SCAN+D3", "HSE06+D3"], "note": "D3's coefficients change steeply with this crystal's size, which may have given it a false cell, energy, modulus or magnetic order."}]}}